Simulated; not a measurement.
{"formula": "Zr", "space_group": "P6_3/mmc", "property": "sound and Debye temperature", "units": {"longitudinal speed of sound": "km/s", "transverse speed of sound": "km/s", "Debye temperature": "K"}, "notes": ["The starting structure is a measured one from the Crystallography Open Database, with 2 atoms in the primitive cell.", "A method without structure_from relaxed the crystal itself. Its time sums all of its runs on this crystal, with any search of magnetic orders. A method with structure_from starts from that ground state, whose runs its time leaves out, and so does one with relaxed_again_from, which then relaxes the crystal by its own method. Runs on elements and free atoms, which many crystals share, are mostly left out too. Machines differ, so like runs' times can differ severalfold. K-points are counted before symmetry."], "notes_on_several_methods": [{"methods": ["B3LYP, from the polycrystal's moduli", "PBE0, from the polycrystal's moduli", "r²SCAN0, from the polycrystal's moduli", "r²SCANh, from the polycrystal's moduli"], "note": "With unscreened exchange a metal's shear constants may be further off."}, {"methods": ["B3LYP, from the polycrystal's moduli", "HSEsol, from the polycrystal's moduli", "PBE0, from the polycrystal's moduli", "r²SCAN0, from the polycrystal's moduli", "r²SCANh, from the polycrystal's moduli"], "note": "Those differ slightly, which adds to the error of any difference between the runs, and can by itself fail a check."}], "caution": "Some of these results are doubtful; see the notes after them.", "measured": [{"quantity": "longitudinal speed of sound", "value": 4.7, "source": "quoted by Wang et al., arXiv:1007.4913, 2010"}, {"quantity": "transverse speed of sound", "value": 2.36, "source": "quoted by Wang et al., arXiv:1007.4913, 2010"}, {"quantity": "Debye temperature", "value": 291, "conditions": "in the low-temperature limit", "source": "quoted by Chen and Sundman, Acta Materialia, 2001"}], "calculated": {"the local density approximation": [{"method": "LDA, from the elastic constants", "program": "our DFT code", "structure_from": "LDA", "calculation": "Christoffel's equation for sound", "values": {"longitudinal speed of sound": 4.52, "transverse speed of sound": 2.03, "Debye temperature": 243}, "minus_measured": {"longitudinal speed of sound": -0.18, "transverse speed of sound": -0.33, "Debye temperature": -48}, "vCPU_hours": 0.22, "longest_run": "Our DFT code, LDA relaxation in a fixed cell for the elastic constants (2 atoms, 10,816 k-points, 4 steps): 32 s on 16 vCPUs (Intel Xeon)"}], "GGAs": [{"method": "BLYP, from the elastic constants", "program": "our DFT code", "structure_from": "BLYP", "calculation": "Christoffel's equation for sound", "values": {"longitudinal speed of sound": 4.54, "transverse speed of sound": 2.2, "Debye temperature": 253}, "minus_measured": {"longitudinal speed of sound": -0.16, "transverse speed of sound": -0.16, "Debye temperature": -38}, "vCPU_hours": 0.16, "longest_run": "Our DFT code, BLYP relaxation in a fixed cell for the elastic constants (2 atoms, 10,000 k-points, 3 steps): 25 s on 16 vCPUs (Intel Xeon)"}, {"method": "PBE, from the elastic constants", "program": "our DFT code", "structure_from": "PBE", "calculation": "Christoffel's equation for sound", "values": {"longitudinal speed of sound": 4.65, "transverse speed of sound": 2.32, "Debye temperature": 269}, "minus_measured": {"longitudinal speed of sound": -0.05, "transverse speed of sound": -0.04, "Debye temperature": -22}, "vCPU_hours": 0.23, "longest_run": "Our DFT code, PBE relaxation in a fixed cell for the elastic constants (2 atoms, 10,000 k-points, 4 steps): 28 s on 16 vCPUs (Intel Xeon)"}, {"method": "PBEsol, from the elastic constants", "program": "our DFT code", "structure_from": "PBEsol", "calculation": "Christoffel's equation for sound", "values": {"longitudinal speed of sound": 4.61, "transverse speed of sound": 2.2, "Debye temperature": 260}, "minus_measured": {"longitudinal speed of sound": -0.09, "transverse speed of sound": -0.16, "Debye temperature": -31}, "vCPU_hours": 0.3, "longest_run": "Our DFT code, PBEsol relaxation in a fixed cell for the elastic constants (2 atoms, 10,816 k-points, 4 steps): 52 s on 16 vCPUs (AMD EPYC)"}, {"method": "revPBE, from the elastic constants", "program": "our DFT code", "structure_from": "revPBE", "calculation": "Christoffel's equation for sound", "values": {"longitudinal speed of sound": 4.66, "transverse speed of sound": 2.38, "Debye temperature": 275}, "minus_measured": {"longitudinal speed of sound": -0.04, "transverse speed of sound": 0.02, "Debye temperature": -16}, "vCPU_hours": 0.2, "longest_run": "Our DFT code, revPBE relaxation in a fixed cell for the elastic constants (2 atoms, 10,000 k-points, 3 steps): 29 s on 16 vCPUs (AMD EPYC)"}, {"method": "RPBE, from the elastic constants", "program": "our DFT code", "structure_from": "RPBE", "calculation": "Christoffel's equation for sound", "values": {"longitudinal speed of sound": 4.67, "transverse speed of sound": 2.4, "Debye temperature": 276}, "minus_measured": {"longitudinal speed of sound": -0.03, "transverse speed of sound": 0.04, "Debye temperature": -15}, "vCPU_hours": 0.24, "longest_run": "Our DFT code, RPBE relaxation in a fixed cell for the elastic constants (2 atoms, 10,000 k-points, 3 steps): 30 s on 16 vCPUs (Intel Xeon)"}], "GGAs with dispersion forces": [{"method": "BEEF-vdW, from the elastic constants", "program": "VASP 6.6.1", "structure_from": "BEEF-vdW", "calculation": "Christoffel's equation for sound", "values": {"longitudinal speed of sound": 4.73, "transverse speed of sound": 2.4, "Debye temperature": 278}, "minus_measured": {"longitudinal speed of sound": 0.03, "transverse speed of sound": 0.04, "Debye temperature": -13}}, {"method": "optB86b-vdW, from the elastic constants", "program": "VASP 6.6.1", "structure_from": "optB86b-vdW", "calculation": "Christoffel's equation for sound", "values": {"longitudinal speed of sound": 4.63, "transverse speed of sound": 2.23, "Debye temperature": 262}, "minus_measured": {"longitudinal speed of sound": -0.07, "transverse speed of sound": -0.13, "Debye temperature": -29}}, {"method": "optB88-vdW, from the elastic constants", "program": "VASP 6.6.1", "structure_from": "optB88-vdW", "calculation": "Christoffel's equation for sound", "values": {"longitudinal speed of sound": 4.6, "transverse speed of sound": 2.2, "Debye temperature": 257}, "minus_measured": {"longitudinal speed of sound": -0.1, "transverse speed of sound": -0.16, "Debye temperature": -34}}, {"method": "PBE+D3, from the elastic constants", "program": "our DFT code", "structure_from": "PBE+D3", "calculation": "Christoffel's equation for sound", "values": {"longitudinal speed of sound": 4.64, "transverse speed of sound": 2.26, "Debye temperature": 267}, "minus_measured": {"longitudinal speed of sound": -0.06, "transverse speed of sound": -0.1, "Debye temperature": -24}, "vCPU_hours": 0.25, "longest_run": "Our DFT code, PBE+D3 relaxation in a fixed cell for the elastic constants (2 atoms, 10,816 k-points, 4 steps): 42 s on 16 vCPUs (Intel Xeon)"}, {"method": "rev-vdW-DF2, from the elastic constants", "program": "VASP 6.6.1", "structure_from": "rev-vdW-DF2", "calculation": "Christoffel's equation for sound", "values": {"longitudinal speed of sound": 4.62, "transverse speed of sound": 2.22, "Debye temperature": 260}, "minus_measured": {"longitudinal speed of sound": -0.08, "transverse speed of sound": -0.14, "Debye temperature": -31}}, {"method": "revPBE+D3, from the elastic constants", "program": "our DFT code", "structure_from": "revPBE+D3", "calculation": "Christoffel's equation for sound", "values": {"longitudinal speed of sound": 4.63, "transverse speed of sound": 2.27, "Debye temperature": 269}, "minus_measured": {"longitudinal speed of sound": -0.07, "transverse speed of sound": -0.09, "Debye temperature": -22}, "vCPU_hours": 0.26, "longest_run": "Our DFT code, revPBE+D3 relaxation in a fixed cell for the elastic constants (2 atoms, 10,816 k-points, 4 steps): 40 s on 16 vCPUs (AMD EPYC)"}, {"method": "rVV10, from the elastic constants", "program": "VASP 6.6.1", "structure_from": "rVV10", "calculation": "Christoffel's equation for sound", "values": {"longitudinal speed of sound": 4.73, "transverse speed of sound": 2.36, "Debye temperature": 273}, "minus_measured": {"longitudinal speed of sound": 0.03, "transverse speed of sound": 0.0, "Debye temperature": -18}}, {"method": "vdW-DF-cx, from the elastic constants", "program": "VASP 6.6.1", "structure_from": "vdW-DF-cx", "calculation": "Christoffel's equation for sound", "values": {"longitudinal speed of sound": 4.63, "transverse speed of sound": 2.22, "Debye temperature": 262}, "minus_measured": {"longitudinal speed of sound": -0.07, "transverse speed of sound": -0.14, "Debye temperature": -29}}, {"method": "vdW-DF2, from the elastic constants", "program": "VASP 6.6.1", "structure_from": "vdW-DF2", "calculation": "Christoffel's equation for sound", "values": {"longitudinal speed of sound": 4.66, "transverse speed of sound": 2.32, "Debye temperature": 265}, "minus_measured": {"longitudinal speed of sound": -0.04, "transverse speed of sound": -0.04, "Debye temperature": -26}}, {"method": "vdW-DF3-opt2, from the elastic constants", "program": "VASP 6.6.1", "structure_from": "vdW-DF3-opt2", "calculation": "Christoffel's equation for sound", "values": {"longitudinal speed of sound": 4.62, "transverse speed of sound": 2.21, "Debye temperature": 259}, "minus_measured": {"longitudinal speed of sound": -0.08, "transverse speed of sound": -0.15, "Debye temperature": -32}}], "meta-GGAs": [{"method": "LAK, from the elastic constants", "program": "VASP 6.6.1", "structure_from": "LAK", "calculation": "Christoffel's equation for sound", "values": {"longitudinal speed of sound": 5.04, "transverse speed of sound": 2.79, "Debye temperature": 316}, "minus_measured": {"longitudinal speed of sound": 0.34, "transverse speed of sound": 0.43, "Debye temperature": 25}}, {"method": "MS2, from the elastic constants", "program": "VASP 6.6.1", "structure_from": "MS2", "calculation": "Christoffel's equation for sound", "values": {"longitudinal speed of sound": 4.86, "transverse speed of sound": 2.57, "Debye temperature": 299}, "minus_measured": {"longitudinal speed of sound": 0.16, "transverse speed of sound": 0.21, "Debye temperature": 8}}, {"method": "OFR2, from the elastic constants", "program": "VASP 6.6.1", "structure_from": "OFR2", "calculation": "Christoffel's equation for sound", "values": {"longitudinal speed of sound": 4.82, "transverse speed of sound": 2.51, "Debye temperature": 292}, "minus_measured": {"longitudinal speed of sound": 0.12, "transverse speed of sound": 0.15, "Debye temperature": 1}}, {"method": "revTPSS, from the elastic constants", "program": "VASP 6.6.1", "structure_from": "revTPSS", "calculation": "Christoffel's equation for sound", "values": {"longitudinal speed of sound": 4.71, "transverse speed of sound": 2.33, "Debye temperature": 273}, "minus_measured": {"longitudinal speed of sound": 0.01, "transverse speed of sound": -0.03, "Debye temperature": -18}}, {"method": "r²SCAN+D3, from the elastic constants", "program": "our DFT code", "structure_from": "r²SCAN+D3", "calculation": "Christoffel's equation for sound", "values": {"longitudinal speed of sound": 4.82, "transverse speed of sound": 2.51, "Debye temperature": 293}, "minus_measured": {"longitudinal speed of sound": 0.12, "transverse speed of sound": 0.15, "Debye temperature": 2}, "vCPU_hours": 0.55, "longest_run": "Our DFT code, r²SCAN+D3 relaxation in a fixed cell for the elastic constants (2 atoms, 10,000 k-points, 3 steps): 65 s on 16 vCPUs (AMD EPYC)"}, {"method": "r²SCAN+D4, from the elastic constants", "program": "our DFT code", "structure_from": "r²SCAN+D4", "calculation": "Christoffel's equation for sound", "values": {"longitudinal speed of sound": 4.83, "transverse speed of sound": 2.52, "Debye temperature": 293}, "minus_measured": {"longitudinal speed of sound": 0.13, "transverse speed of sound": 0.16, "Debye temperature": 2}, "vCPU_hours": 0.55, "longest_run": "Our DFT code, r²SCAN+D4 relaxation in a fixed cell for the elastic constants (2 atoms, 10,000 k-points, 3 steps): 58 s on 16 vCPUs (Intel Xeon)"}, {"method": "r²SCAN+rVV10, from the elastic constants", "program": "our DFT code", "structure_from": "r²SCAN+rVV10", "calculation": "Christoffel's equation for sound", "values": {"longitudinal speed of sound": 4.83, "transverse speed of sound": 2.52, "Debye temperature": 293}, "minus_measured": {"longitudinal speed of sound": 0.13, "transverse speed of sound": 0.16, "Debye temperature": 2}, "vCPU_hours": 0.3, "longest_run": "Our DFT code, r²SCAN+rVV10 relaxation in a fixed cell for the elastic constants (2 atoms, 10,000 k-points, 3 steps): 26 s on 16 vCPUs (AMD EPYC)"}, {"method": "r²SCAN, from the elastic constants", "program": "our DFT code", "structure_from": "r²SCAN", "calculation": "Christoffel's equation for sound", "values": {"longitudinal speed of sound": 4.83, "transverse speed of sound": 2.53, "Debye temperature": 293}, "minus_measured": {"longitudinal speed of sound": 0.13, "transverse speed of sound": 0.17, "Debye temperature": 2}, "vCPU_hours": 0.34, "longest_run": "Our DFT code, r²SCAN relaxation in a fixed cell for the elastic constants (2 atoms, 10,000 k-points, 3 steps): 44 s on 16 vCPUs (AMD EPYC)"}, {"method": "r²SCAN, from the elastic constants", "program": "VASP 6.6.1", "structure_from": "r²SCAN", "calculation": "Christoffel's equation for sound", "values": {"longitudinal speed of sound": 4.81, "transverse speed of sound": 2.51, "Debye temperature": 291}, "minus_measured": {"longitudinal speed of sound": 0.11, "transverse speed of sound": 0.15, "Debye temperature": 0}}, {"method": "SCAN, from the elastic constants", "program": "VASP 6.6.1", "structure_from": "SCAN", "calculation": "Christoffel's equation for sound", "values": {"longitudinal speed of sound": 4.75, "transverse speed of sound": 2.43, "Debye temperature": 282}, "minus_measured": {"longitudinal speed of sound": 0.05, "transverse speed of sound": 0.07, "Debye temperature": -9}}], "hybrid functionals": [{"method": "B3LYP, from the polycrystal's moduli", "program": "our DFT code", "structure_from": "B3LYP", "calculation": "small strains in a hybrid", "notes": ["Our DFT code strained the relaxed crystal in B3LYP. Its stresses are corrected for a coarse k-mesh by runs of r²SCAN."], "caution": "Some of these results are doubtful; see the notes after them.", "values": {"Debye temperature": 322}, "minus_measured": {"Debye temperature": 31}, "vCPU_hours": 3.9, "longest_run": "Our DFT code, B3LYP relaxation in a fixed cell for the elastic constants (2 atoms, 1,152 k-points, 4 steps): 4.0 min on 16 vCPUs (AMD EPYC)", "notes_on_the_results": {"notes": ["With 1,764 k-points on the coarse mesh in place of 1,152, the bulk and shear moduli are 96.2 and 51.8 GPa, and single strains' stiffnesses move by up to 11%."]}}, {"method": "HSE06+D3, from the polycrystal's moduli", "program": "our DFT code", "structure_from": "HSE06+D3", "calculation": "small strains in HSE06", "notes": ["Our DFT code strained the relaxed crystal in HSE06+D3. Its stresses are corrected for a coarse k-mesh by runs of r²SCAN+rVV10."], "caution": "Some of these results are doubtful; see the notes after them.", "values": {"Debye temperature": 331}, "minus_measured": {"Debye temperature": 40}, "vCPU_hours": 4.0, "longest_run": "Our DFT code, HSE06+D3 relaxation in a fixed cell for the elastic constants (2 atoms, 1,152 k-points, 3 steps): 3.4 min on 16 vCPUs (AMD EPYC)", "notes_on_the_results": {"notes": ["With 1,764 k-points on the coarse mesh in place of 1,152, the bulk and shear moduli are 106 and 54.3 GPa, and single strains' stiffnesses move by up to 3%."]}}, {"method": "HSE06, from the polycrystal's moduli", "program": "our DFT code", "structure_from": "HSE06", "calculation": "small strains in HSE06", "notes": ["Our DFT code strained the relaxed crystal in HSE06. Its stresses are corrected for a coarse k-mesh by runs of r²SCAN."], "caution": "Some of these results are doubtful; see the notes after them.", "values": {"Debye temperature": 331}, "minus_measured": {"Debye temperature": 40}, "vCPU_hours": 5.5, "longest_run": "Our DFT code, HSE06 relaxation in a fixed cell for the elastic constants (2 atoms, 1,152 k-points, 2 steps): 6.1 min on 16 vCPUs (AMD EPYC)", "notes_on_the_results": {"notes": ["With 1,764 k-points on the coarse mesh in place of 1,152, the bulk and shear moduli are 99.0 and 53.0 GPa, and single strains' stiffnesses move by up to 2%."]}}, {"method": "HSEsol, from the polycrystal's moduli", "program": "our DFT code", "structure_from": "HSEsol", "calculation": "small strains in a hybrid", "notes": ["Our DFT code strained the relaxed crystal in HSEsol. Its stresses are corrected for a coarse k-mesh by runs of r²SCAN."], "caution": "Some of these results are doubtful; see the notes after them.", "values": {"Debye temperature": 327}, "minus_measured": {"Debye temperature": 36}, "vCPU_hours": 3.3, "longest_run": "Our DFT code, HSEsol single point for the elastic constants (2 atoms, 1,764 k-points): 4.1 min on 16 vCPUs (AMD EPYC)", "notes_on_the_results": {"notes": ["With 1,764 k-points on the coarse mesh in place of 1,152, the bulk and shear moduli are 103 and 52.3 GPa, and single strains' stiffnesses move by up to 2%."]}}, {"method": "PBE0, from the polycrystal's moduli", "program": "our DFT code", "structure_from": "PBE0", "calculation": "small strains in a hybrid", "notes": ["Our DFT code strained the relaxed crystal in PBE0. Its stresses are corrected for a coarse k-mesh by runs of r²SCAN."], "caution": "Some of these results are doubtful; see the notes after them.", "values": {"Debye temperature": 342}, "minus_measured": {"Debye temperature": 51}, "vCPU_hours": 4.7, "longest_run": "Our DFT code, PBE0 relaxation in a fixed cell for the elastic constants (2 atoms, 1,152 k-points, 3 steps): 4.1 min on 16 vCPUs (Intel Xeon)", "notes_on_the_results": {"notes": ["With 1,764 k-points on the coarse mesh in place of 1,152, the bulk and shear moduli are 101 and 61.2 GPa, and single strains' stiffnesses move by up to 16%."]}}, {"method": "r²SCAN0, from the polycrystal's moduli", "program": "our DFT code", "structure_from": "r²SCAN0", "calculation": "small strains in a hybrid", "notes": ["Our DFT code strained the relaxed crystal in r²SCAN0. Its stresses are corrected for a coarse k-mesh by runs of r²SCAN."], "caution": "Some of these results are doubtful; see the notes after them.", "values": {"Debye temperature": 345}, "minus_measured": {"Debye temperature": 54}, "vCPU_hours": 4.9, "longest_run": "Our DFT code, r²SCAN0 relaxation in a fixed cell for the elastic constants (2 atoms, 1,152 k-points, 5 steps): 4.9 min on 16 vCPUs (AMD EPYC)", "notes_on_the_results": {"notes": ["With 1,764 k-points on the coarse mesh in place of 1,152, the bulk and shear moduli are 101 and 62.3 GPa, and single strains' stiffnesses move by up to 14%."]}}, {"method": "r²SCANh, from the polycrystal's moduli", "program": "our DFT code", "structure_from": "r²SCANh", "calculation": "small strains in a hybrid", "notes": ["Our DFT code strained the relaxed crystal in r²SCANh. Its stresses are corrected for a coarse k-mesh by runs of r²SCAN."], "caution": "Some of these results are doubtful; see the notes after them.", "values": {"Debye temperature": 318}, "minus_measured": {"Debye temperature": 27}, "vCPU_hours": 5.3, "longest_run": "Our DFT code, r²SCANh relaxation in a fixed cell for the elastic constants (2 atoms, 1,152 k-points, 3 steps): 7.2 min on 16 vCPUs (AMD EPYC)", "notes_on_the_results": {"notes": ["With 1,764 k-points on the coarse mesh in place of 1,152, the bulk and shear moduli are 97.6 and 49.4 GPa, and single strains' stiffnesses move by up to 5%."]}}]}, "without_a_value": [{"methods": ["Christoffel's equation for sound, on AM05 in VASP"], "why": "Our set-up doesn't run it: It has no ground state to start from. The electrons did not reach self-consistency."}], "notes_on_the_results": {"notes_on_several_methods": [{"methods": ["B3LYP, from the polycrystal's moduli", "HSE06+D3, from the polycrystal's moduli", "HSE06, from the polycrystal's moduli", "HSEsol, from the polycrystal's moduli", "PBE0, from the polycrystal's moduli", "r²SCAN0, from the polycrystal's moduli", "r²SCANh, from the polycrystal's moduli"], "note": "r²SCAN has next to no gap there, so that correction is rough."}]}}